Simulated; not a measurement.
{"formula": "MgAg", "space_group": "Pm-3m", "property": "cell", "units": {"volume": "Å³ per atom", "a": "Å"}, "notes": ["The measured volume is a single paper's, mostly at room temperature, and other papers' can differ from it by 1 or 2%.", "A calculated cell leaves out zero-point and thermal expansion, unless its method names them.", "The starting structure is a measured one from the Crystallography Open Database, with 2 atoms in the primitive cell.", "A method without structure_from relaxed the crystal itself. Its time sums all of its runs on this crystal, with any search of magnetic orders. A method with structure_from starts from that ground state, whose runs its time leaves out, and so does one with relaxed_again_from, which then relaxes the crystal by its own method. Runs on elements and free atoms, which many crystals share, are mostly left out too. Machines differ, so like runs' times can differ severalfold. K-points are counted before symmetry."], "measured": [{"quantity": "volume", "value": 18.15, "conditions": "at an unlisted temperature", "source": "Matsuo et al., Scripta Metallurgica, 1978; COD 1509456"}, {"quantity": "a", "value": 3.311, "conditions": "at an unlisted temperature", "source": "Matsuo et al., Scripta Metallurgica, 1978; COD 1509456"}], "calculated": {"the local density approximation": [{"method": "LDA", "program": "our DFT code", "values": {"volume": 16.93, "a": 3.235}, "minus_measured": {"volume": -1.22, "a": -0.076}, "volume_above_measured_percent": -6.7, "vCPU_hours": 0.046, "longest_run": "Our DFT code, LDA relaxation (2 atoms, 6,912 k-points, 5 steps): 9 s on 4 vCPUs (AMD EPYC)"}], "GGAs": [{"method": "AM05", "program": "VASP 6.6.1", "values": {"volume": 17.79, "a": 3.289}, "minus_measured": {"volume": -0.36, "a": -0.022}, "volume_above_measured_percent": -2.0}, {"method": "BLYP", "program": "our DFT code", "values": {"volume": 19.28, "a": 3.379}, "minus_measured": {"volume": 1.13, "a": 0.068}, "volume_above_measured_percent": 6.3, "vCPU_hours": 0.053, "longest_run": "Our DFT code, BLYP relaxation (2 atoms, 5,488 k-points, 4 steps): 13 s on 4 vCPUs (Intel Xeon)"}, {"method": "PBE", "program": "our DFT code", "values": {"volume": 18.55, "a": 3.335}, "minus_measured": {"volume": 0.4, "a": 0.024}, "volume_above_measured_percent": 2.2, "vCPU_hours": 0.054, "longest_run": "Our DFT code, PBE relaxation (2 atoms, 5,488 k-points, 4 steps): 12 s on 4 vCPUs (Intel Xeon)"}, {"method": "PBEsol", "program": "our DFT code", "values": {"volume": 17.7, "a": 3.283}, "minus_measured": {"volume": -0.45, "a": -0.028}, "volume_above_measured_percent": -2.5, "vCPU_hours": 0.041, "longest_run": "Our DFT code, PBEsol relaxation (2 atoms, 2,916 k-points, 4 steps): 9 s on 4 vCPUs (Intel Xeon)"}, {"method": "revPBE", "program": "our DFT code", "values": {"volume": 19.13, "a": 3.37}, "minus_measured": {"volume": 0.98, "a": 0.059}, "volume_above_measured_percent": 5.4, "vCPU_hours": 0.047, "longest_run": "Our DFT code, revPBE relaxation (2 atoms, 2,916 k-points, 5 steps): 10 s on 4 vCPUs (Intel Xeon)"}, {"method": "RPBE", "program": "our DFT code", "values": {"volume": 19.32, "a": 3.381}, "minus_measured": {"volume": 1.17, "a": 0.07}, "volume_above_measured_percent": 6.4, "vCPU_hours": 0.046, "longest_run": "Our DFT code, RPBE relaxation (2 atoms, 2,916 k-points, 5 steps): 10 s on 4 vCPUs (Intel Xeon)"}, {"method": "PBEsol, at 300 K with vibrations, on the crystal relaxed again in that", "program": "Our DFT code; the learned potential PET-OMAD; the learned potential PET-MAD; the learned potential PET-OMat", "relaxed_again_from": "r²SCAN", "calculation": "quasi-harmonic phonons", "notes": ["Learned potentials only chose its wavevectors and screened its stability."], "values": {"volume": 18.07}, "details": {"volume": "and 17.70 without them"}, "minus_measured": {"volume": -0.08}, "vCPU_hours": 0.3, "longest_run": "Our DFT code, PBEsol single point (8 atoms, 196 k-points): 29 s on 4 vCPUs (Intel Xeon)"}], "GGAs with dispersion forces": [{"method": "BEEF-vdW", "program": "VASP 6.6.1", "values": {"volume": 19.15, "a": 3.371}, "minus_measured": {"volume": 1.0, "a": 0.06}, "volume_above_measured_percent": 5.5}, {"method": "optB86b-vdW", "program": "VASP 6.6.1", "values": {"volume": 18.01, "a": 3.303}, "minus_measured": {"volume": -0.14, "a": -0.008}, "volume_above_measured_percent": -0.8}, {"method": "optB88-vdW", "program": "VASP 6.6.1", "values": {"volume": 18.24, "a": 3.316}, "minus_measured": {"volume": 0.09, "a": 0.005}, "volume_above_measured_percent": 0.5}, {"method": "PBE+D3", "program": "our DFT code", "values": {"volume": 17.47, "a": 3.269}, "minus_measured": {"volume": -0.68, "a": -0.042}, "volume_above_measured_percent": -3.7, "vCPU_hours": 0.046, "longest_run": "Our DFT code, PBE+D3 relaxation (2 atoms, 2,916 k-points, 5 steps): 9 s on 4 vCPUs (Intel Xeon)"}, {"method": "rev-vdW-DF2", "program": "VASP 6.6.1", "values": {"volume": 18.1, "a": 3.308}, "minus_measured": {"volume": -0.05, "a": -0.003}, "volume_above_measured_percent": -0.2}, {"method": "revPBE+D3", "program": "our DFT code", "values": {"volume": 17.03, "a": 3.241}, "minus_measured": {"volume": -1.12, "a": -0.07}, "volume_above_measured_percent": -6.2, "vCPU_hours": 0.049, "longest_run": "Our DFT code, revPBE+D3 relaxation (2 atoms, 2,916 k-points, 5 steps): 11 s on 4 vCPUs (Intel Xeon)"}, {"method": "rVV10", "program": "VASP 6.6.1", "values": {"volume": 18.6, "a": 3.338}, "minus_measured": {"volume": 0.45, "a": 0.027}, "volume_above_measured_percent": 2.5}, {"method": "vdW-DF-cx", "program": "VASP 6.6.1", "values": {"volume": 17.9, "a": 3.296}, "minus_measured": {"volume": -0.25, "a": -0.015}, "volume_above_measured_percent": -1.4}, {"method": "vdW-DF2", "program": "VASP 6.6.1", "values": {"volume": 19.77, "a": 3.407}, "minus_measured": {"volume": 1.62, "a": 0.096}, "volume_above_measured_percent": 8.9}, {"method": "vdW-DF3-opt2", "program": "VASP 6.6.1", "values": {"volume": 18.0, "a": 3.302}, "minus_measured": {"volume": -0.15, "a": -0.009}, "volume_above_measured_percent": -0.8}], "meta-GGAs": [{"method": "LAK", "program": "VASP 6.6.1", "values": {"volume": 19.15, "a": 3.371}, "minus_measured": {"volume": 1.0, "a": 0.06}, "volume_above_measured_percent": 5.5}, {"method": "MS2", "program": "VASP 6.6.1", "values": {"volume": 17.78, "a": 3.289}, "minus_measured": {"volume": -0.37, "a": -0.022}, "volume_above_measured_percent": -2.0}, {"method": "OFR2", "program": "VASP 6.6.1", "values": {"volume": 17.54, "a": 3.273}, "minus_measured": {"volume": -0.61, "a": -0.038}, "volume_above_measured_percent": -3.4}, {"method": "revTPSS", "program": "VASP 6.6.1", "values": {"volume": 17.82, "a": 3.291}, "minus_measured": {"volume": -0.33, "a": -0.02}, "volume_above_measured_percent": -1.8}, {"method": "r²SCAN", "program": "our DFT code", "values": {"volume": 18.03, "a": 3.304}, "minus_measured": {"volume": -0.12, "a": -0.007}, "volume_above_measured_percent": -0.6, "vCPU_hours": 0.049, "longest_run": "Our DFT code, r²SCAN relaxation (2 atoms, 5,488 k-points, 4 steps): 8 s on 4 vCPUs (AMD EPYC)"}, {"method": "r²SCAN", "program": "VASP 6.6.1", "values": {"volume": 17.95, "a": 3.299}, "minus_measured": {"volume": -0.2, "a": -0.012}, "volume_above_measured_percent": -1.1}, {"method": "r²SCAN+D3", "program": "our DFT code", "values": {"volume": 17.54, "a": 3.274}, "minus_measured": {"volume": -0.61, "a": -0.037}, "volume_above_measured_percent": -3.3, "vCPU_hours": 0.059, "longest_run": "Our DFT code, r²SCAN+D3 relaxation (2 atoms, 2,916 k-points, 5 steps): 14 s on 4 vCPUs (Intel Xeon)"}, {"method": "r²SCAN+D4", "program": "our DFT code", "values": {"volume": 17.83, "a": 3.292}, "minus_measured": {"volume": -0.32, "a": -0.019}, "volume_above_measured_percent": -1.8, "vCPU_hours": 0.078, "longest_run": "Our DFT code, r²SCAN+D4 relaxation (2 atoms, 5,488 k-points, 4 steps): 24 s on 4 vCPUs (Intel Xeon)"}, {"method": "r²SCAN+rVV10", "program": "our DFT code", "values": {"volume": 17.79, "a": 3.289}, "minus_measured": {"volume": -0.36, "a": -0.022}, "volume_above_measured_percent": -2.0, "vCPU_hours": 0.07, "longest_run": "Our DFT code, r²SCAN+rVV10 relaxation (2 atoms, 2,916 k-points, 4 steps): 16 s on 4 vCPUs (Intel Xeon)"}, {"method": "SCAN", "program": "VASP 6.6.1", "values": {"volume": 17.54, "a": 3.274}, "minus_measured": {"volume": -0.61, "a": -0.037}, "volume_above_measured_percent": -3.4}, {"method": "r²SCAN, at 300 K with vibrations", "program": "Our DFT code; the learned potential PET-OMAD; the learned potential PET-MAD; the learned potential PET-OMat", "structure_from": "r²SCAN", "calculation": "quasi-harmonic phonons", "notes": ["Learned potentials only chose its wavevectors and screened its stability."], "values": {"volume": 18.4}, "details": {"volume": "and 18.03 without them"}, "minus_measured": {"volume": 0.25}, "vCPU_hours": 0.58, "longest_run": "Our DFT code, r²SCAN single point (8 atoms, 245 k-points): 59 s on 4 vCPUs (Intel Xeon)"}], "hybrid functionals": [{"method": "B3LYP", "program": "our DFT code", "values": {"volume": 18.95, "a": 3.359}, "minus_measured": {"volume": 0.8, "a": 0.048}, "volume_above_measured_percent": 4.4, "vCPU_hours": 0.32, "longest_run": "Our DFT code, B3LYP relaxation (2 atoms, 1,372 k-points, 5 steps): 61 s on 16 vCPUs (AMD EPYC)"}, {"method": "HSE06", "program": "our DFT code", "values": {"volume": 18.45, "a": 3.329}, "minus_measured": {"volume": 0.3, "a": 0.018}, "volume_above_measured_percent": 1.7, "vCPU_hours": 0.27, "longest_run": "Our DFT code, HSE06 relaxation (2 atoms, 1,372 k-points, 4 steps): 49 s on 16 vCPUs (AMD EPYC)"}, {"method": "HSE06+D3", "program": "our DFT code", "values": {"volume": 17.07, "a": 3.244}, "minus_measured": {"volume": -1.08, "a": -0.067}, "volume_above_measured_percent": -5.9, "vCPU_hours": 0.36, "longest_run": "Our DFT code, HSE06+D3 relaxation (2 atoms, 1,372 k-points, 5 steps): 64 s on 16 vCPUs (AMD EPYC)"}, {"method": "HSEsol", "program": "our DFT code", "values": {"volume": 17.84, "a": 3.292}, "minus_measured": {"volume": -0.31, "a": -0.019}, "volume_above_measured_percent": -1.7, "vCPU_hours": 0.22, "longest_run": "Our DFT code, HSEsol relaxation (2 atoms, 1,372 k-points, 4 steps): 38 s on 16 vCPUs (AMD EPYC)"}, {"method": "PBE0", "program": "our DFT code", "values": {"volume": 18.44, "a": 3.329}, "minus_measured": {"volume": 0.29, "a": 0.018}, "volume_above_measured_percent": 1.6, "vCPU_hours": 0.5, "longest_run": "Our DFT code, PBE0 relaxation (2 atoms, 1,372 k-points, 4 steps): 1.7 min on 16 vCPUs (Intel Xeon)"}, {"method": "r²SCAN0", "program": "our DFT code", "values": {"volume": 18.09, "a": 3.308}, "minus_measured": {"volume": -0.06, "a": -0.003}, "volume_above_measured_percent": -0.3, "vCPU_hours": 0.23, "longest_run": "Our DFT code, r²SCAN0 relaxation (2 atoms, 1,372 k-points, 4 steps): 40 s on 16 vCPUs (AMD EPYC)"}, {"method": "r²SCANh", "program": "our DFT code", "values": {"volume": 18.03, "a": 3.304}, "minus_measured": {"volume": -0.12, "a": -0.007}, "volume_above_measured_percent": -0.6, "vCPU_hours": 0.16, "longest_run": "Our DFT code, r²SCANh relaxation (2 atoms, 1,372 k-points, 2 steps): 24 s on 16 vCPUs (AMD EPYC)"}]}, "without_a_value": [{"methods": ["AFQMC on the volume, on r²SCAN in our DFT code"], "why": "Our set-up doesn't run it: As it's set up here, AFQMC walks closed shells at one k-point, so it takes only an insulator without moments, and this crystal isn't one."}]}